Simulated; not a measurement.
{"formula": "LaC2", "space_group": "I4/mmm", "property": "cell", "units": {"volume": "Å³ per atom", "a": "Å", "c": "Å"}, "notes": ["The measured volume is a single paper's, mostly at room temperature, and other papers' can differ from it by 1 or 2%.", "A calculated cell leaves out zero-point and thermal expansion, unless its method names them.", "The starting structure is a measured one from the Crystallography Open Database, with 3 atoms in the primitive cell.", "A method without structure_from relaxed the crystal itself. Its time sums all of its runs on this crystal, with any search of magnetic orders. A method with structure_from starts from that ground state, whose runs its time leaves out, and so does one with relaxed_again_from, which then relaxes the crystal by its own method. Runs on elements and free atoms, which many crystals share, are mostly left out too. Machines differ, so like runs' times can differ severalfold. K-points are counted before symmetry."], "measured": [{"quantity": "volume", "value": 16.95, "conditions": "at an unlisted temperature", "source": "Atoji et al., Journal of the American Chemical Society 80, 1804, 1958; COD 4124622"}, {"quantity": "a", "value": 3.934, "conditions": "at an unlisted temperature", "source": "Atoji et al., Journal of the American Chemical Society 80, 1804, 1958; COD 4124622"}, {"quantity": "c", "value": 6.572, "conditions": "at an unlisted temperature", "source": "Atoji et al., Journal of the American Chemical Society 80, 1804, 1958; COD 4124622"}], "calculated": {"learned potentials": [{"method": "MACE-MPA-0 (a learned potential that was trained on PBE), at its own relaxed structure and not DFT's", "program": "UPET 0.3.1; MACE 0.3.16; ASE 3.30", "calculation": "a look by learned potentials", "values": {"volume": 17.16}, "minus_measured": {"volume": 0.21}, "vCPU_hours": 0.45, "longest_run": "The learned potentials MACE-MPA-0, PET-MAD, PET-OMat and PET-OMATPES, relaxation in each (44 atoms): 54 s on 4 vCPUs (Intel Xeon)", "time_is_shared_with": ["PET-MAD", "PET-OMATPES", "PET-OMat"]}, {"method": "PET-MAD (a learned potential that was trained on r²SCAN), at its own relaxed structure and not DFT's", "program": "UPET 0.3.1; MACE 0.3.16; ASE 3.30", "calculation": "a look by learned potentials", "values": {"volume": 17.22}, "minus_measured": {"volume": 0.27}, "vCPU_hours": 0.45, "longest_run": "The learned potentials MACE-MPA-0, PET-MAD, PET-OMat and PET-OMATPES, relaxation in each (44 atoms): 54 s on 4 vCPUs (Intel Xeon)", "time_is_shared_with": ["PET-OMATPES", "PET-OMat", "MACE-MPA-0"]}, {"method": "PET-OMat (a learned potential that was trained on PBE), at its own relaxed structure and not DFT's", "program": "UPET 0.3.1; MACE 0.3.16; ASE 3.30", "calculation": "a look by learned potentials", "values": {"volume": 17.1}, "minus_measured": {"volume": 0.15}, "vCPU_hours": 0.45, "longest_run": "The learned potentials MACE-MPA-0, PET-MAD, PET-OMat and PET-OMATPES, relaxation in each (44 atoms): 54 s on 4 vCPUs (Intel Xeon)", "time_is_shared_with": ["PET-MAD", "PET-OMATPES", "MACE-MPA-0"]}, {"method": "PET-OMATPES (a learned potential that was trained on r²SCAN), at its own relaxed structure and not DFT's", "program": "UPET 0.3.1; MACE 0.3.16; ASE 3.30", "calculation": "a look by learned potentials", "values": {"volume": 17.06}, "minus_measured": {"volume": 0.11}, "vCPU_hours": 0.45, "longest_run": "The learned potentials MACE-MPA-0, PET-MAD, PET-OMat and PET-OMATPES, relaxation in each (44 atoms): 54 s on 4 vCPUs (Intel Xeon)", "time_is_shared_with": ["PET-MAD", "PET-OMat", "MACE-MPA-0"]}], "the local density approximation": [{"method": "LDA", "program": "our DFT code", "values": {"volume": 16.12, "a": 3.859, "c": 6.495}, "minus_measured": {"volume": -0.83, "a": -0.075, "c": -0.077}, "volume_above_measured_percent": -4.9, "vCPU_hours": 0.04, "longest_run": "Our DFT code, LDA relaxation (3 atoms, 4,500 k-points, 5 steps): 17 s on 4 vCPUs (Intel Xeon)"}], "GGAs": [{"method": "AM05", "program": "VASP 6.6.1", "values": {"volume": 16.52, "a": 3.896, "c": 6.531}, "minus_measured": {"volume": -0.43, "a": -0.038, "c": -0.041}, "volume_above_measured_percent": -2.5}, {"method": "BLYP", "program": "our DFT code", "values": {"volume": 17.97, "a": 4.034, "c": 6.627}, "minus_measured": {"volume": 1.02, "a": 0.1, "c": 0.055}, "volume_above_measured_percent": 6.0, "vCPU_hours": 0.034, "longest_run": "Our DFT code, BLYP relaxation (3 atoms, 3,888 k-points, 5 steps): 9 s on 4 vCPUs (AMD EPYC)"}, {"method": "PBE", "program": "VASP 6.6.1", "values": {"volume": 17.09, "a": 3.95, "c": 6.575}, "minus_measured": {"volume": 0.14, "a": 0.016, "c": 0.003}, "volume_above_measured_percent": 0.8}, {"method": "PBE", "program": "our DFT code", "values": {"volume": 17.11, "a": 3.951, "c": 6.576}, "minus_measured": {"volume": 0.16, "a": 0.017, "c": 0.004}, "volume_above_measured_percent": 0.9, "vCPU_hours": 0.049, "longest_run": "Our DFT code, PBE relaxation (3 atoms, 4,000 k-points, 5 steps): 13 s on 4 vCPUs (Intel Xeon)"}, {"method": "PBEsol", "program": "our DFT code", "values": {"volume": 16.48, "a": 3.891, "c": 6.53}, "minus_measured": {"volume": -0.47, "a": -0.043, "c": -0.042}, "volume_above_measured_percent": -2.8, "vCPU_hours": 0.034, "longest_run": "Our DFT code, PBEsol relaxation (3 atoms, 4,500 k-points, 5 steps): 8 s on 4 vCPUs (AMD EPYC)"}, {"method": "PBEsol", "program": "VASP 6.6.1", "values": {"volume": 16.47, "a": 3.891, "c": 6.529}, "minus_measured": {"volume": -0.48, "a": -0.043, "c": -0.043}, "volume_above_measured_percent": -2.8}, {"method": "revPBE", "program": "our DFT code", "values": {"volume": 17.43, "a": 3.981, "c": 6.599}, "minus_measured": {"volume": 0.48, "a": 0.047, "c": 0.027}, "volume_above_measured_percent": 2.8, "vCPU_hours": 0.031, "longest_run": "Our DFT code, revPBE relaxation (3 atoms, 4,000 k-points, 5 steps): 8 s on 4 vCPUs (AMD EPYC)"}, {"method": "RPBE", "program": "our DFT code", "values": {"volume": 17.55, "a": 3.992, "c": 6.608}, "minus_measured": {"volume": 0.6, "a": 0.058, "c": 0.036}, "volume_above_measured_percent": 3.5, "vCPU_hours": 0.033, "longest_run": "Our DFT code, RPBE relaxation (3 atoms, 4,000 k-points, 5 steps): 8 s on 4 vCPUs (AMD EPYC)"}], "GGAs with dispersion forces": [{"method": "BEEF-vdW", "program": "VASP 6.6.1", "values": {"volume": 17.32, "a": 3.97, "c": 6.594}, "minus_measured": {"volume": 0.37, "a": 0.036, "c": 0.022}, "volume_above_measured_percent": 2.2}, {"method": "optB86b-vdW", "program": "VASP 6.6.1", "values": {"volume": 16.77, "a": 3.916, "c": 6.56}, "minus_measured": {"volume": -0.18, "a": -0.018, "c": -0.012}, "volume_above_measured_percent": -1.1}, {"method": "optB88-vdW", "program": "VASP 6.6.1", "values": {"volume": 17.02, "a": 3.941, "c": 6.574}, "minus_measured": {"volume": 0.07, "a": 0.007, "c": 0.002}, "volume_above_measured_percent": 0.4}, {"method": "PBE+D3", "program": "our DFT code", "values": {"volume": 16.69, "a": 3.912, "c": 6.542}, "minus_measured": {"volume": -0.26, "a": -0.022, "c": -0.03}, "volume_above_measured_percent": -1.6, "vCPU_hours": 0.032, "longest_run": "Our DFT code, PBE+D3 relaxation (3 atoms, 4,500 k-points, 5 steps): 8 s on 4 vCPUs (AMD EPYC)"}, {"method": "rev-vdW-DF2", "program": "VASP 6.6.1", "values": {"volume": 16.8, "a": 3.92, "c": 6.562}, "minus_measured": {"volume": -0.15, "a": -0.014, "c": -0.01}, "volume_above_measured_percent": -0.9}, {"method": "revPBE+D3", "program": "our DFT code", "values": {"volume": 16.63, "a": 3.907, "c": 6.535}, "minus_measured": {"volume": -0.32, "a": -0.027, "c": -0.037}, "volume_above_measured_percent": -1.9, "vCPU_hours": 0.034, "longest_run": "Our DFT code, revPBE+D3 relaxation (3 atoms, 4,500 k-points, 5 steps): 8 s on 4 vCPUs (AMD EPYC)"}, {"method": "rVV10", "program": "VASP 6.6.1", "values": {"volume": 17.41, "a": 3.975, "c": 6.61}, "minus_measured": {"volume": 0.46, "a": 0.041, "c": 0.038}, "volume_above_measured_percent": 2.7}, {"method": "vdW-DF-cx", "program": "VASP 6.6.1", "values": {"volume": 16.57, "a": 3.897, "c": 6.547}, "minus_measured": {"volume": -0.38, "a": -0.037, "c": -0.025}, "volume_above_measured_percent": -2.2}, {"method": "vdW-DF2", "program": "VASP 6.6.1", "values": {"volume": 18.29, "a": 4.056, "c": 6.672}, "minus_measured": {"volume": 1.34, "a": 0.122, "c": 0.1}, "volume_above_measured_percent": 7.9}, {"method": "vdW-DF3-opt2", "program": "VASP 6.6.1", "values": {"volume": 16.73, "a": 3.913, "c": 6.556}, "minus_measured": {"volume": -0.22, "a": -0.021, "c": -0.016}, "volume_above_measured_percent": -1.3}], "meta-GGAs": [{"method": "LAK", "program": "VASP 6.6.1", "values": {"volume": 17.73, "a": 4.007, "c": 6.625}, "minus_measured": {"volume": 0.78, "a": 0.073, "c": 0.053}, "volume_above_measured_percent": 4.6}, {"method": "MS2", "program": "VASP 6.6.1", "values": {"volume": 16.82, "a": 3.926, "c": 6.549}, "minus_measured": {"volume": -0.13, "a": -0.008, "c": -0.023}, "volume_above_measured_percent": -0.8}, {"method": "revTPSS", "program": "VASP 6.6.1", "values": {"volume": 16.91, "a": 3.924, "c": 6.591}, "minus_measured": {"volume": -0.04, "a": -0.01, "c": 0.019}, "volume_above_measured_percent": -0.2}, {"method": "r²SCAN", "program": "our DFT code", "values": {"volume": 17.13, "a": 3.954, "c": 6.577}, "minus_measured": {"volume": 0.18, "a": 0.02, "c": 0.005}, "volume_above_measured_percent": 1.1, "vCPU_hours": 0.072, "longest_run": "Our DFT code, r²SCAN single point with band energies (3 atoms, 800 k-points, bands at 349 k-points): 10 s on 4 vCPUs (Intel Xeon)"}, {"method": "r²SCAN", "program": "VASP 6.6.1", "values": {"volume": 17.11, "a": 3.952, "c": 6.575}, "minus_measured": {"volume": 0.16, "a": 0.018, "c": 0.003}, "volume_above_measured_percent": 0.9}, {"method": "r²SCAN", "program": "ABINIT 10.8.3", "values": {"volume": 17.28, "a": 3.967, "c": 6.589}, "minus_measured": {"volume": 0.33, "a": 0.033, "c": 0.017}, "volume_above_measured_percent": 1.9}, {"method": "r²SCAN+D3", "program": "our DFT code", "values": {"volume": 16.93, "a": 3.935, "c": 6.561}, "minus_measured": {"volume": -0.02, "a": 0.001, "c": -0.011}, "volume_above_measured_percent": -0.1, "vCPU_hours": 0.061, "longest_run": "Our DFT code, r²SCAN+D3 relaxation (3 atoms, 800 k-points, 6 steps): 6 s on 4 vCPUs (Intel Xeon)"}, {"method": "r²SCAN+D4", "program": "our DFT code", "values": {"volume": 16.98, "a": 3.939, "c": 6.564}, "minus_measured": {"volume": 0.03, "a": 0.005, "c": -0.008}, "volume_above_measured_percent": 0.2, "vCPU_hours": 0.064, "longest_run": "Our DFT code, r²SCAN+D4 relaxation (3 atoms, 4,500 k-points, 5 steps): 9 s on 16 vCPUs (Intel Xeon)"}, {"method": "r²SCAN+rVV10", "program": "our DFT code", "values": {"volume": 16.95, "a": 3.935, "c": 6.566}, "minus_measured": {"volume": 0.0, "a": 0.001, "c": -0.006}, "volume_above_measured_percent": 0.0, "vCPU_hours": 0.059, "longest_run": "Our DFT code, r²SCAN+rVV10 relaxation (3 atoms, 4,500 k-points, 5 steps): 7 s on 16 vCPUs (Intel Xeon)"}, {"method": "SCAN", "program": "VASP 6.6.1", "values": {"volume": 17.03, "a": 3.947, "c": 6.562}, "minus_measured": {"volume": 0.08, "a": 0.013, "c": -0.01}, "volume_above_measured_percent": 0.5}], "hybrid functionals": [{"method": "B3LYP", "program": "our DFT code", "values": {"volume": 17.65, "a": 4.009, "c": 6.589}, "minus_measured": {"volume": 0.7, "a": 0.075, "c": 0.017}, "volume_above_measured_percent": 4.1, "vCPU_hours": 0.87, "longest_run": "Our DFT code, B3LYP relaxation (3 atoms, 432 k-points, 6 steps): 3.0 min on 16 vCPUs (Intel Xeon)"}, {"method": "HSE06", "program": "our DFT code", "values": {"volume": 16.95, "a": 3.941, "c": 6.547}, "minus_measured": {"volume": 0.0, "a": 0.007, "c": -0.025}, "volume_above_measured_percent": 0.0, "vCPU_hours": 0.75, "longest_run": "Our DFT code, HSE06 relaxation (3 atoms, 432 k-points, 5 steps): 2.5 min on 16 vCPUs (Intel Xeon)"}, {"method": "HSE06", "program": "VASP 6.6.1", "values": {"volume": 16.93, "a": 3.935, "c": 6.559}, "minus_measured": {"volume": -0.02, "a": 0.001, "c": -0.013}, "volume_above_measured_percent": -0.1}, {"method": "HSE06+D3", "program": "our DFT code", "values": {"volume": 16.38, "a": 3.888, "c": 6.502}, "minus_measured": {"volume": -0.57, "a": -0.046, "c": -0.07}, "volume_above_measured_percent": -3.4, "vCPU_hours": 0.31, "longest_run": "Our DFT code, HSE06+D3 relaxation (3 atoms, 432 k-points, 5 steps): 54 s on 16 vCPUs (AMD EPYC)"}, {"method": "HSEsol", "program": "our DFT code", "values": {"volume": 16.56, "a": 3.903, "c": 6.52}, "minus_measured": {"volume": -0.39, "a": -0.031, "c": -0.052}, "volume_above_measured_percent": -2.3, "vCPU_hours": 0.74, "longest_run": "Our DFT code, HSEsol relaxation (3 atoms, 432 k-points, 5 steps): 2.5 min on 16 vCPUs (Intel Xeon)"}, {"method": "PBE0", "program": "our DFT code", "values": {"volume": 16.95, "a": 3.941, "c": 6.545}, "minus_measured": {"volume": 0.0, "a": 0.007, "c": -0.027}, "volume_above_measured_percent": 0.0, "vCPU_hours": 0.64, "longest_run": "Our DFT code, PBE0 relaxation (3 atoms, 432 k-points, 5 steps): 2.1 min on 16 vCPUs (Intel Xeon)"}, {"method": "r²SCAN0", "program": "our DFT code", "values": {"volume": 17.04, "a": 3.95, "c": 6.553}, "minus_measured": {"volume": 0.09, "a": 0.016, "c": -0.019}, "volume_above_measured_percent": 0.5, "vCPU_hours": 0.4, "longest_run": "Our DFT code, r²SCAN0 relaxation (3 atoms, 432 k-points, 5 steps): 75 s on 16 vCPUs (AMD EPYC)"}, {"method": "r²SCANh", "program": "our DFT code", "values": {"volume": 17.09, "a": 3.953, "c": 6.563}, "minus_measured": {"volume": 0.14, "a": 0.019, "c": -0.009}, "volume_above_measured_percent": 0.8, "vCPU_hours": 0.28, "longest_run": "Our DFT code, r²SCANh relaxation (3 atoms, 432 k-points, 5 steps): 47 s on 16 vCPUs (AMD EPYC)"}]}, "without_a_value": [{"methods": ["r²SCAN-L in VASP"], "why": "Our set-up doesn't run it."}, {"methods": ["OFR2 in VASP"], "why": "Our set-up doesn't run it."}]}